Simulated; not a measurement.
{"formula": "Ag7AsS6", "space_group": "P2_13", "property": "cell", "units": {"volume": "Å³ per atom", "a": "Å"}, "notes": ["The measured volume is a single paper's, mostly at room temperature, and other papers' can differ from it by 1 or 2%.", "A calculated cell leaves out zero-point and thermal expansion, unless its method names them.", "The starting structure is a measured one from the Crystallography Open Database, with 56 atoms in the primitive cell.", "A method without structure_from relaxed the crystal itself. Its time sums all of its runs on this crystal, with any search of magnetic orders. A method with structure_from starts from that ground state, whose runs its time leaves out, and so does one with relaxed_again_from, which then relaxes the crystal by its own method. Runs on elements and free atoms, which many crystals share, are mostly left out too. Machines differ, so like runs' times can differ severalfold. K-points are counted before symmetry."], "measured": [{"quantity": "volume", "value": 20.52, "conditions": "at an unlisted temperature", "source": "Pertlik, Journal of Solid State Chemistry, 1994; COD 9012202"}, {"quantity": "a", "value": 10.475, "conditions": "at an unlisted temperature", "source": "Pertlik, Journal of Solid State Chemistry, 1994; COD 9012202"}], "calculated": {"the local density approximation": [{"method": "LDA", "program": "our DFT code", "values": {"volume": 18.99, "a": 10.207}, "minus_measured": {"volume": -1.53, "a": -0.268}, "volume_above_measured_percent": -7.5, "vCPU_hours": 2.5, "longest_run": "Our DFT code, LDA single point with band energies (56 atoms, 3×3×3 k-mesh, bands at 22 k-points): 3.0 min on 16 vCPUs (Intel Xeon)"}], "GGAs": [{"method": "AM05", "program": "VASP 6.6.1", "values": {"volume": 20.03, "a": 10.389}, "minus_measured": {"volume": -0.49, "a": -0.086}, "volume_above_measured_percent": -2.4}, {"method": "BLYP", "program": "our DFT code", "caution": "Some of these results are doubtful; see the notes after them.", "values": {"volume": 29.26}, "minus_measured": {"volume": 8.74}, "volume_above_measured_percent": 42.6, "vCPU_hours": 2.3, "longest_run": "Our DFT code, BLYP relaxation (56 atoms, 3×3×3 k-mesh, 15 steps): 3.9 min on 16 vCPUs (Intel Xeon)", "notes_on_the_results": {"notes": ["Its relaxation moved far from the starting structure, so its bonding may differ from the real crystal's."]}}, {"method": "PBE", "program": "VASP 6.6.1", "values": {"volume": 21.45, "a": 10.63}, "minus_measured": {"volume": 0.93, "a": 0.155}, "volume_above_measured_percent": 4.5}, {"method": "PBE", "program": "our DFT code", "values": {"volume": 21.43, "a": 10.627}, "minus_measured": {"volume": 0.91, "a": 0.152}, "volume_above_measured_percent": 4.4, "vCPU_hours": 0.81, "longest_run": "Our DFT code, PBE single point with band energies (56 atoms, 3×3×3 k-mesh, bands at 31 k-points): 57 s on 16 vCPUs (AMD EPYC)"}, {"method": "PBEsol", "program": "our DFT code", "values": {"volume": 19.76, "a": 10.343}, "minus_measured": {"volume": -0.76, "a": -0.132}, "volume_above_measured_percent": -3.7, "vCPU_hours": 1.5, "longest_run": "Our DFT code, PBEsol single point (56 atoms, 4×4×4 k-mesh): 2.3 min on 16 vCPUs (AMD EPYC)"}, {"method": "PBEsol", "program": "VASP 6.6.1", "values": {"volume": 19.77, "a": 10.344}, "minus_measured": {"volume": -0.75, "a": -0.131}, "volume_above_measured_percent": -3.7}, {"method": "revPBE", "program": "our DFT code", "values": {"volume": 22.55, "a": 10.809}, "minus_measured": {"volume": 2.03, "a": 0.334}, "volume_above_measured_percent": 9.9, "vCPU_hours": 0.89, "longest_run": "Our DFT code, revPBE relaxation (56 atoms, 3×3×3 k-mesh, 7 steps): 65 s on 16 vCPUs (Intel Xeon)"}, {"method": "RPBE", "program": "our DFT code", "values": {"volume": 23.14, "a": 10.902}, "minus_measured": {"volume": 2.62, "a": 0.427}, "volume_above_measured_percent": 12.7, "vCPU_hours": 1.4, "longest_run": "Our DFT code, RPBE single point with band energies (56 atoms, 3×3×3 k-mesh, bands at 31 k-points): 1.8 min on 16 vCPUs (AMD EPYC)"}], "GGAs with dispersion forces": [{"method": "BEEF-vdW", "program": "VASP 6.6.1", "values": {"volume": 22.26, "a": 10.762}, "minus_measured": {"volume": 1.74, "a": 0.287}, "volume_above_measured_percent": 8.4}, {"method": "optB86b-vdW", "program": "VASP 6.6.1", "values": {"volume": 20.38, "a": 10.45}, "minus_measured": {"volume": -0.14, "a": -0.025}, "volume_above_measured_percent": -0.7}, {"method": "optB88-vdW", "program": "VASP 6.6.1", "values": {"volume": 21.04, "a": 10.561}, "minus_measured": {"volume": 0.52, "a": 0.086}, "volume_above_measured_percent": 2.5}, {"method": "PBE+D3", "program": "our DFT code", "values": {"volume": 19.98, "a": 10.382}, "minus_measured": {"volume": -0.54, "a": -0.093}, "volume_above_measured_percent": -2.6, "vCPU_hours": 2.1, "longest_run": "Our DFT code, PBE+D3 single point with band energies (56 atoms, 3×3×3 k-mesh, bands at 22 k-points): 89 s on 16 vCPUs (Intel Xeon)"}, {"method": "rev-vdW-DF2", "program": "VASP 6.6.1", "values": {"volume": 20.55, "a": 10.479}, "minus_measured": {"volume": 0.03, "a": 0.004}, "volume_above_measured_percent": 0.1}, {"method": "revPBE+D3", "program": "our DFT code", "values": {"volume": 19.42, "a": 10.284}, "minus_measured": {"volume": -1.1, "a": -0.191}, "volume_above_measured_percent": -5.4, "vCPU_hours": 1.9, "longest_run": "Our DFT code, revPBE+D3 single point with band energies (56 atoms, 3×3×3 k-mesh, bands at 38 k-points): 87 s on 16 vCPUs (AMD EPYC)"}, {"method": "rVV10", "program": "VASP 6.6.1", "values": {"volume": 21.46, "a": 10.632}, "minus_measured": {"volume": 0.94, "a": 0.157}, "volume_above_measured_percent": 4.6}, {"method": "vdW-DF-cx", "program": "VASP 6.6.1", "values": {"volume": 19.9, "a": 10.368}, "minus_measured": {"volume": -0.62, "a": -0.107}, "volume_above_measured_percent": -3.0}, {"method": "vdW-DF2", "program": "VASP 6.6.1", "values": {"volume": 24.1, "a": 11.05}, "minus_measured": {"volume": 3.58, "a": 0.575}, "volume_above_measured_percent": 17.4}, {"method": "vdW-DF3-opt2", "program": "VASP 6.6.1", "values": {"volume": 20.39, "a": 10.452}, "minus_measured": {"volume": -0.13, "a": -0.023}, "volume_above_measured_percent": -0.7}], "meta-GGAs": [{"method": "LAK", "program": "VASP 6.6.1", "values": {"volume": 22.58, "a": 10.813}, "minus_measured": {"volume": 2.06, "a": 0.338}, "volume_above_measured_percent": 10.0}, {"method": "MS2", "program": "VASP 6.6.1", "values": {"volume": 20.27, "a": 10.432}, "minus_measured": {"volume": -0.25, "a": -0.043}, "volume_above_measured_percent": -1.2}, {"method": "OFR2", "program": "VASP 6.6.1", "values": {"volume": 20.12, "a": 10.406}, "minus_measured": {"volume": -0.4, "a": -0.069}, "volume_above_measured_percent": -2.0}, {"method": "revTPSS", "program": "VASP 6.6.1", "values": {"volume": 20.05, "a": 10.394}, "minus_measured": {"volume": -0.47, "a": -0.081}, "volume_above_measured_percent": -2.3}, {"method": "r²SCAN", "program": "our DFT code", "values": {"volume": 20.73, "a": 10.51}, "minus_measured": {"volume": 0.21, "a": 0.035}, "volume_above_measured_percent": 1.0, "vCPU_hours": 1.6, "longest_run": "Our DFT code, r²SCAN single point (56 atoms, 3×3×3 k-mesh, spin-polarised): 2.1 min on 16 vCPUs (AMD EPYC)"}, {"method": "r²SCAN", "program": "VASP 6.6.1", "values": {"volume": 20.73, "a": 10.511}, "minus_measured": {"volume": 0.21, "a": 0.036}, "volume_above_measured_percent": 1.0}, {"method": "r²SCAN", "program": "ABINIT 10.8.3", "values": {"volume": 20.76, "a": 10.515}, "minus_measured": {"volume": 0.24, "a": 0.04}, "volume_above_measured_percent": 1.2}, {"method": "r²SCAN+D3", "program": "our DFT code", "values": {"volume": 20.14, "a": 10.409}, "minus_measured": {"volume": -0.38, "a": -0.066}, "volume_above_measured_percent": -1.9, "vCPU_hours": 1.7, "longest_run": "Our DFT code, r²SCAN+D3 single point (56 atoms, 3×3×3 k-mesh, spin-polarised): 1.7 min on 16 vCPUs (Intel Xeon)"}, {"method": "r²SCAN+D4", "program": "our DFT code", "values": {"volume": 20.29, "a": 10.436}, "minus_measured": {"volume": -0.23, "a": -0.039}, "volume_above_measured_percent": -1.1, "vCPU_hours": 1.4, "longest_run": "Our DFT code, r²SCAN+D4 single point (56 atoms, 3×3×3 k-mesh, spin-polarised): 1.7 min on 16 vCPUs (Intel Xeon)"}, {"method": "r²SCAN+rVV10", "program": "our DFT code", "values": {"volume": 20.2, "a": 10.419}, "minus_measured": {"volume": -0.32, "a": -0.056}, "volume_above_measured_percent": -1.6, "vCPU_hours": 0.99, "longest_run": "Our DFT code, r²SCAN+rVV10 single point with band energies (56 atoms, 3×3×3 k-mesh, bands at 31 k-points): 69 s on 16 vCPUs (AMD EPYC)"}, {"method": "r²SCAN-L", "program": "VASP 6.6.1", "values": {"volume": 21.06, "a": 10.565}, "minus_measured": {"volume": 0.54, "a": 0.09}, "volume_above_measured_percent": 2.6}, {"method": "SCAN", "program": "VASP 6.6.1", "values": {"volume": 20.54, "a": 10.477}, "minus_measured": {"volume": 0.02, "a": 0.002}, "volume_above_measured_percent": 0.1}], "hybrid functionals": [{"method": "B3LYP", "program": "our DFT code", "values": {"volume": 23.16, "a": 10.905}, "minus_measured": {"volume": 2.64, "a": 0.43}, "volume_above_measured_percent": 12.8, "vCPU_hours": 7.9, "longest_run": "Our DFT code, r²SCAN single point with band energies (56 atoms, 3×3×3 k-mesh, bands at 30 k-points): 3.1 min on 16 vCPUs (Intel Xeon)"}, {"method": "HSE06", "program": "our DFT code", "values": {"volume": 21.26, "a": 10.599}, "minus_measured": {"volume": 0.74, "a": 0.124}, "volume_above_measured_percent": 3.6, "vCPU_hours": 5.6, "longest_run": "Our DFT code, HSE06 single point (56 atoms, 4 k-points): 3.6 min on 32 vCPUs (Intel Xeon)"}, {"method": "HSE06", "program": "VASP 6.6.1", "values": {"volume": 20.74, "a": 10.512}, "minus_measured": {"volume": 0.22, "a": 0.037}, "volume_above_measured_percent": 1.1}, {"method": "HSE06+D3", "program": "our DFT code", "values": {"volume": 19.66, "a": 10.325}, "minus_measured": {"volume": -0.86, "a": -0.15}, "volume_above_measured_percent": -4.2, "vCPU_hours": 4.4, "longest_run": "Our DFT code, HSE06+D3 single point (56 atoms, 4 k-points): 2.0 min on 32 vCPUs (AMD EPYC)"}, {"method": "HSEsol", "program": "our DFT code", "values": {"volume": 20.07, "a": 10.397}, "minus_measured": {"volume": -0.45, "a": -0.078}, "volume_above_measured_percent": -2.2, "vCPU_hours": 15, "longest_run": "Our DFT code, HSEsol relaxation (56 atoms, 4 k-points, 5 steps): 11 min on 32 vCPUs (AMD EPYC)"}, {"method": "PBE0", "program": "our DFT code", "values": {"volume": 21.21, "a": 10.591}, "minus_measured": {"volume": 0.69, "a": 0.116}, "volume_above_measured_percent": 3.4, "vCPU_hours": 6.2, "longest_run": "Our DFT code, PBE0 single point (56 atoms, 4 k-points): 2.8 min on 32 vCPUs (AMD EPYC)"}, {"method": "r²SCAN0", "program": "our DFT code", "values": {"volume": 20.85, "a": 10.531}, "minus_measured": {"volume": 0.33, "a": 0.056}, "volume_above_measured_percent": 1.6, "vCPU_hours": 5.3, "longest_run": "Our DFT code, r²SCAN single point with band energies (56 atoms, 3×3×3 k-mesh, bands at 31 k-points): 3.3 min on 16 vCPUs (Intel Xeon)"}, {"method": "r²SCANh", "program": "our DFT code", "values": {"volume": 20.78, "a": 10.518}, "minus_measured": {"volume": 0.26, "a": 0.043}, "volume_above_measured_percent": 1.2, "vCPU_hours": 7.7, "longest_run": "Our DFT code, r²SCANh single point (56 atoms, 4 k-points): 5.5 min on 32 vCPUs (AMD EPYC)"}]}}